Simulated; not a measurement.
{"formula": "Nb3Al", "space_group": "Pm-3n", "property": "Sommerfeld coefficient", "units": {"Sommerfeld coefficient": "mJ/(mol K²)"}, "notes": ["A measured coefficient includes the enhancement of the electrons' mass by phonons and by spin fluctuations.", "A value from a ground state's bands leaves out spin–orbit coupling.", "The starting structure is a calculated one from the Materials Project, with 8 atoms in the primitive cell.", "Each ground state has the lowest of a few collinear magnetic orders, which needn't be the real crystal's.", "A method without structure_from relaxed the crystal itself. Its time sums all of its runs on this crystal, with any search of magnetic orders. A method with structure_from starts from that ground state, whose runs its time leaves out, and so does one with relaxed_again_from, which then relaxes the crystal by its own method. Runs on elements and free atoms, which many crystals share, are mostly left out too. Machines differ, so like runs' times can differ severalfold. K-points are counted before symmetry."], "measured": [{"quantity": "Sommerfeld coefficient", "value": 36, "conditions": "by heat capacity", "source": "quoted by Stewart, arXiv:1505.06393, 2015"}], "calculated": {"the local density approximation": [{"method": "LDA's bands alone, averaged over about 0.1 eV", "program": "our DFT code", "values": {"Sommerfeld coefficient": 14.4}, "minus_measured": {"Sommerfeld coefficient": -21.6}, "magnetic_order": "none", "vCPU_hours": 0.13, "longest_run": "Our DFT code, LDA single point (16 atoms, 128 k-points, spin-polarised, light settings): 17 s on 4 vCPUs (Intel Xeon)"}], "GGAs": [{"method": "AM05's bands alone, averaged over about 0.1 eV", "program": "VASP 6.6.1", "values": {"Sommerfeld coefficient": 15.3}, "minus_measured": {"Sommerfeld coefficient": -20.7}, "magnetic_order": "none"}, {"method": "BLYP's bands alone, averaged over about 0.1 eV", "program": "our DFT code", "values": {"Sommerfeld coefficient": 17.2}, "minus_measured": {"Sommerfeld coefficient": -18.8}, "magnetic_order": "none", "vCPU_hours": 0.18, "longest_run": "Our DFT code, BLYP single point (16 atoms, 128 k-points, spin-polarised, light settings): 27 s on 4 vCPUs (Intel Xeon)"}, {"method": "PBE's bands alone, averaged over about 0.1 eV", "program": "VASP 6.6.1", "values": {"Sommerfeld coefficient": 16.6}, "minus_measured": {"Sommerfeld coefficient": -19.4}, "magnetic_order": "none"}, {"method": "PBE's bands alone, averaged over about 0.1 eV", "program": "our DFT code", "values": {"Sommerfeld coefficient": 16.5}, "minus_measured": {"Sommerfeld coefficient": -19.5}, "magnetic_order": "none", "vCPU_hours": 0.18, "longest_run": "Our DFT code, PBE single point (16 atoms, 128 k-points, spin-polarised, light settings): 27 s on 4 vCPUs (Intel Xeon)"}, {"method": "PBEsol's bands alone, averaged over about 0.1 eV", "program": "our DFT code", "values": {"Sommerfeld coefficient": 15.4}, "minus_measured": {"Sommerfeld coefficient": -20.6}, "magnetic_order": "none", "vCPU_hours": 0.14, "longest_run": "Our DFT code, PBEsol single point (16 atoms, 128 k-points, spin-polarised, light settings): 16 s on 4 vCPUs (Intel Xeon)"}, {"method": "PBEsol's bands alone, averaged over about 0.1 eV", "program": "VASP 6.6.1", "values": {"Sommerfeld coefficient": 15.3}, "minus_measured": {"Sommerfeld coefficient": -20.7}, "magnetic_order": "none"}, {"method": "revPBE's bands alone, averaged over about 0.1 eV", "program": "our DFT code", "values": {"Sommerfeld coefficient": 16.9}, "minus_measured": {"Sommerfeld coefficient": -19.1}, "magnetic_order": "none", "vCPU_hours": 0.11, "longest_run": "Our DFT code, revPBE single point (16 atoms, 128 k-points, spin-polarised, light settings): 14 s on 4 vCPUs (AMD EPYC)"}, {"method": "RPBE's bands alone, averaged over about 0.1 eV", "program": "our DFT code", "values": {"Sommerfeld coefficient": 17.1}, "minus_measured": {"Sommerfeld coefficient": -18.9}, "magnetic_order": "none", "vCPU_hours": 0.12, "longest_run": "Our DFT code, RPBE single point (16 atoms, 128 k-points, spin-polarised, light settings): 14 s on 4 vCPUs (AMD EPYC)"}], "GGAs with dispersion forces": [{"method": "BEEF-vdW's bands alone, averaged over about 0.1 eV", "program": "VASP 6.6.1", "values": {"Sommerfeld coefficient": 16.8}, "minus_measured": {"Sommerfeld coefficient": -19.2}, "magnetic_order": "none"}, {"method": "optB86b-vdW's bands alone, averaged over about 0.1 eV", "program": "VASP 6.6.1", "values": {"Sommerfeld coefficient": 15.6}, "minus_measured": {"Sommerfeld coefficient": -20.4}, "magnetic_order": "none"}, {"method": "optB88-vdW's bands alone, averaged over about 0.1 eV", "program": "VASP 6.6.1", "values": {"Sommerfeld coefficient": 16.2}, "minus_measured": {"Sommerfeld coefficient": -19.8}, "magnetic_order": "none"}, {"method": "PBE+D3's bands alone, averaged over about 0.1 eV", "program": "our DFT code", "values": {"Sommerfeld coefficient": 15.1}, "minus_measured": {"Sommerfeld coefficient": -20.9}, "magnetic_order": "none", "vCPU_hours": 0.1, "longest_run": "Our DFT code, PBE+D3 single point (16 atoms, 128 k-points, spin-polarised, light settings): 12 s on 4 vCPUs (AMD EPYC)"}, {"method": "rev-vdW-DF2's bands alone, averaged over about 0.1 eV", "program": "VASP 6.6.1", "values": {"Sommerfeld coefficient": 15.7}, "minus_measured": {"Sommerfeld coefficient": -20.3}, "magnetic_order": "none"}, {"method": "revPBE+D3's bands alone, averaged over about 0.1 eV", "program": "our DFT code", "values": {"Sommerfeld coefficient": 14.2}, "minus_measured": {"Sommerfeld coefficient": -21.8}, "magnetic_order": "none", "vCPU_hours": 0.16, "longest_run": "Our DFT code, revPBE+D3 single point (16 atoms, 128 k-points, spin-polarised, light settings): 24 s on 4 vCPUs (Intel Xeon)"}, {"method": "rVV10's bands alone, averaged over about 0.1 eV", "program": "VASP 6.6.1", "values": {"Sommerfeld coefficient": 17.1}, "minus_measured": {"Sommerfeld coefficient": -18.9}, "magnetic_order": "none"}, {"method": "vdW-DF-cx's bands alone, averaged over about 0.1 eV", "program": "VASP 6.6.1", "values": {"Sommerfeld coefficient": 15.4}, "minus_measured": {"Sommerfeld coefficient": -20.6}, "magnetic_order": "none"}, {"method": "vdW-DF2's bands alone, averaged over about 0.1 eV", "program": "VASP 6.6.1", "values": {"Sommerfeld coefficient": 17.8}, "minus_measured": {"Sommerfeld coefficient": -18.2}, "magnetic_order": "none"}, {"method": "vdW-DF3-opt2's bands alone, averaged over about 0.1 eV", "program": "VASP 6.6.1", "values": {"Sommerfeld coefficient": 15.6}, "minus_measured": {"Sommerfeld coefficient": -20.4}, "magnetic_order": "none"}], "meta-GGAs": [{"method": "LAK's bands alone, averaged over about 0.1 eV", "program": "VASP 6.6.1", "qualified_as": {"Sommerfeld coefficient": "in its own ferromagnetic order"}, "values": {"Sommerfeld coefficient": 12.4}, "minus_measured": {"Sommerfeld coefficient": -23.6}, "magnetic_order": "ferromagnetic, undecided"}, {"method": "MS2's bands alone, averaged over about 0.1 eV", "program": "VASP 6.6.1", "values": {"Sommerfeld coefficient": 15.5}, "minus_measured": {"Sommerfeld coefficient": -20.5}, "magnetic_order": "none"}, {"method": "OFR2's bands alone, averaged over about 0.1 eV", "program": "VASP 6.6.1", "values": {"Sommerfeld coefficient": 16.1}, "minus_measured": {"Sommerfeld coefficient": -19.9}, "magnetic_order": "none"}, {"method": "revTPSS's bands alone, averaged over about 0.1 eV", "program": "VASP 6.6.1", "values": {"Sommerfeld coefficient": 15.5}, "minus_measured": {"Sommerfeld coefficient": -20.5}, "magnetic_order": "none"}, {"method": "r²SCAN's bands alone, averaged over about 0.1 eV", "program": "our DFT code", "values": {"Sommerfeld coefficient": 15.5}, "minus_measured": {"Sommerfeld coefficient": -20.5}, "magnetic_order": "none", "vCPU_hours": 0.19, "longest_run": "Our DFT code, r²SCAN single point (8 atoms, 256 k-points, spin-polarised, light settings): 24 s on 4 vCPUs (Intel Xeon Platinum 8259CL)"}, {"method": "r²SCAN's bands alone, averaged over about 0.1 eV", "program": "VASP 6.6.1", "values": {"Sommerfeld coefficient": 15.6}, "minus_measured": {"Sommerfeld coefficient": -20.4}, "magnetic_order": "none"}, {"method": "r²SCAN's bands alone, averaged over about 0.1 eV", "program": "ABINIT 10.8.3", "values": {"Sommerfeld coefficient": 15.7}, "minus_measured": {"Sommerfeld coefficient": -20.3}, "magnetic_order": "none"}, {"method": "r²SCAN+D3's bands alone, averaged over about 0.1 eV", "program": "our DFT code", "values": {"Sommerfeld coefficient": 14.9}, "minus_measured": {"Sommerfeld coefficient": -21.1}, "magnetic_order": "none", "vCPU_hours": 0.25, "longest_run": "Our DFT code, r²SCAN+D3 single point (16 atoms, 128 k-points, spin-polarised, light settings): 15 s on 4 vCPUs (AMD EPYC)"}, {"method": "r²SCAN+D4's bands alone, averaged over about 0.1 eV", "program": "our DFT code", "values": {"Sommerfeld coefficient": 15.3}, "minus_measured": {"Sommerfeld coefficient": -20.7}, "magnetic_order": "none", "vCPU_hours": 0.36, "longest_run": "Our DFT code, r²SCAN+D4 single point (16 atoms, 128 k-points, spin-polarised, light settings): 29 s on 4 vCPUs (AMD EPYC)"}, {"method": "r²SCAN+rVV10's bands alone, averaged over about 0.1 eV", "program": "our DFT code", "values": {"Sommerfeld coefficient": 15.3}, "minus_measured": {"Sommerfeld coefficient": -20.7}, "magnetic_order": "none", "vCPU_hours": 0.42, "longest_run": "Our DFT code, r²SCAN+rVV10 relaxation (8 atoms, 7×7×7 k-mesh, spin-polarised, 6 steps): 17 s on 16 vCPUs (Intel Xeon)"}, {"method": "r²SCAN-L's bands alone, averaged over about 0.1 eV", "program": "VASP 6.6.1", "values": {"Sommerfeld coefficient": 16.7}, "minus_measured": {"Sommerfeld coefficient": -19.3}, "magnetic_order": "none"}, {"method": "SCAN's bands alone, averaged over about 0.1 eV", "program": "VASP 6.6.1", "qualified_as": {"Sommerfeld coefficient": "in its own ferromagnetic order"}, "values": {"Sommerfeld coefficient": 15.2}, "minus_measured": {"Sommerfeld coefficient": -20.8}, "magnetic_order": "ferromagnetic, too faint to trust"}]}}